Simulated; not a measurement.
{"formula": "Ba2TbNbO6", "space_group": "I4/m", "property": "cell", "units": {"volume": "Å³ per atom", "a": "Å", "c": "Å"}, "notes": ["The measured volume is a single paper's, mostly at room temperature, and other papers' can differ from it by 1 or 2%.", "A calculated cell leaves out zero-point and thermal expansion, unless its method names them.", "The starting structure is a measured one from the Crystallography Open Database, with 10 atoms in the primitive cell.", "Our PAW files hold the 4f electrons of Tb in the core, as those of a trivalent ion, so its 4f moments and levels are left out unless a method treats that shell by name.", "A method without structure_from relaxed the crystal itself. Its time sums all of its runs on this crystal, with any search of magnetic orders. A method with structure_from starts from that ground state, whose runs its time leaves out, and so does one with relaxed_again_from, which then relaxes the crystal by its own method. Runs on elements and free atoms, which many crystals share, are mostly left out too. Machines differ, so like runs' times can differ severalfold. K-points are counted before symmetry."], "measured": [{"quantity": "volume", "value": 15.19, "conditions": "at an unlisted temperature", "source": "Fu and IJdo, Journal of Solid State Chemistry 179, 1022, 2006; COD 1528501"}, {"quantity": "a", "value": 5.984, "conditions": "at an unlisted temperature", "source": "Fu and IJdo, Journal of Solid State Chemistry 179, 1022, 2006; COD 1528501"}, {"quantity": "c", "value": 8.482, "conditions": "at an unlisted temperature", "source": "Fu and IJdo, Journal of Solid State Chemistry 179, 1022, 2006; COD 1528501"}], "calculated": {"the local density approximation": [{"method": "LDA", "program": "dft", "values": {"volume": 14.52, "a": 5.871, "c": 8.423}, "minus_measured": {"volume": -0.67, "a": -0.113, "c": -0.059}, "volume_above_measured_percent": -4.4, "vCPU_hours": 0.04, "longest_run": "LDA relaxation (10 atoms, 4×4×4 k-mesh, 7 steps): 12 s on 4 vCPUs (AMD EPYC)"}], "GGAs": [{"method": "BLYP", "program": "dft", "values": {"volume": 15.99, "a": 6.077, "c": 8.661}, "minus_measured": {"volume": 0.8, "a": 0.093, "c": 0.179}, "volume_above_measured_percent": 5.3, "vCPU_hours": 0.046, "longest_run": "BLYP relaxation (10 atoms, 4×4×4 k-mesh, 6 steps): 16 s on 4 vCPUs (AMD EPYC)"}, {"method": "PBE", "program": "dft", "values": {"volume": 15.47, "a": 6.007, "c": 8.576}, "minus_measured": {"volume": 0.28, "a": 0.023, "c": 0.094}, "volume_above_measured_percent": 1.9, "vCPU_hours": 0.046, "longest_run": "PBE relaxation (10 atoms, 4×4×4 k-mesh, 6 steps): 16 s on 4 vCPUs (AMD EPYC)"}, {"method": "PBEsol", "program": "dft", "values": {"volume": 14.91, "a": 5.927, "c": 8.486}, "minus_measured": {"volume": -0.28, "a": -0.057, "c": 0.004}, "volume_above_measured_percent": -1.8, "vCPU_hours": 0.039, "longest_run": "PBEsol relaxation (10 atoms, 4×4×4 k-mesh, 6 steps): 12 s on 4 vCPUs (AMD EPYC)"}, {"method": "revPBE", "program": "dft", "values": {"volume": 15.78, "a": 6.05, "c": 8.623}, "minus_measured": {"volume": 0.59, "a": 0.066, "c": 0.141}, "volume_above_measured_percent": 3.9, "vCPU_hours": 0.046, "longest_run": "revPBE relaxation (10 atoms, 4×4×4 k-mesh, 6 steps): 15 s on 4 vCPUs (AMD EPYC)"}, {"method": "RPBE", "program": "dft", "values": {"volume": 15.9, "a": 6.066, "c": 8.641}, "minus_measured": {"volume": 0.71, "a": 0.082, "c": 0.159}, "volume_above_measured_percent": 4.7, "vCPU_hours": 0.046, "longest_run": "RPBE relaxation (10 atoms, 4×4×4 k-mesh, 6 steps): 16 s on 4 vCPUs (AMD EPYC)"}], "GGAs with dispersion forces": [{"method": "PBE+D3", "program": "dft", "values": {"volume": 15.18, "a": 5.965, "c": 8.534}, "minus_measured": {"volume": -0.01, "a": -0.019, "c": 0.052}, "volume_above_measured_percent": 0.0, "vCPU_hours": 0.046, "longest_run": "PBE+D3 relaxation (10 atoms, 4×4×4 k-mesh, 6 steps): 14 s on 4 vCPUs (AMD EPYC)"}, {"method": "revPBE+D3", "program": "dft", "values": {"volume": 15.23, "a": 5.971, "c": 8.545}, "minus_measured": {"volume": 0.04, "a": -0.013, "c": 0.063}, "volume_above_measured_percent": 0.3, "vCPU_hours": 0.042, "longest_run": "revPBE+D3 relaxation (10 atoms, 4×4×4 k-mesh, 6 steps): 13 s on 4 vCPUs (AMD EPYC)"}], "meta-GGAs": [{"method": "r²SCAN", "program": "dft", "values": {"volume": 15.2, "a": 5.975, "c": 8.518}, "minus_measured": {"volume": 0.01, "a": -0.009, "c": 0.036}, "volume_above_measured_percent": 0.1, "vCPU_hours": 0.062, "longest_run": "r²SCAN relaxation (10 atoms, 4×4×4 k-mesh, 6 steps): 19 s on 4 vCPUs (AMD EPYC)"}, {"method": "r²SCAN+D3", "program": "dft", "values": {"volume": 15.07, "a": 5.955, "c": 8.5}, "minus_measured": {"volume": -0.12, "a": -0.029, "c": 0.018}, "volume_above_measured_percent": -0.7, "vCPU_hours": 0.059, "longest_run": "r²SCAN+D3 relaxation (10 atoms, 4×4×4 k-mesh, 5 steps): 15 s on 4 vCPUs (AMD EPYC)"}, {"method": "r²SCAN+D4", "program": "dft", "values": {"volume": 15.11, "a": 5.962, "c": 8.505}, "minus_measured": {"volume": -0.08, "a": -0.022, "c": 0.023}, "volume_above_measured_percent": -0.5, "vCPU_hours": 0.064, "longest_run": "r²SCAN+D4 relaxation (10 atoms, 4×4×4 k-mesh, 6 steps): 21 s on 4 vCPUs (AMD EPYC)"}, {"method": "r²SCAN+rVV10", "program": "dft", "values": {"volume": 15.05, "a": 5.953, "c": 8.497}, "minus_measured": {"volume": -0.14, "a": -0.031, "c": 0.015}, "volume_above_measured_percent": -0.9, "vCPU_hours": 0.089, "longest_run": "r²SCAN+rVV10 relaxation (10 atoms, 4×4×4 k-mesh, 5 steps): 26 s on 4 vCPUs (AMD EPYC)"}], "hybrid functionals": [{"method": "B3LYP", "program": "dft", "values": {"volume": 15.56, "a": 6.023, "c": 8.577}, "minus_measured": {"volume": 0.37, "a": 0.039, "c": 0.095}, "volume_above_measured_percent": 2.4, "vCPU_hours": 0.39, "longest_run": "B3LYP relaxation (10 atoms, 3×3×3 k-mesh, 5 steps): 44 s on 16 vCPUs (Intel Xeon)"}, {"method": "HSE06", "program": "dft", "values": {"volume": 15.1, "a": 5.961, "c": 8.497}, "minus_measured": {"volume": -0.09, "a": -0.023, "c": 0.015}, "volume_above_measured_percent": -0.6, "vCPU_hours": 0.37, "longest_run": "HSE06 relaxation (10 atoms, 3×3×3 k-mesh, 4 steps): 43 s on 16 vCPUs (Intel Xeon)"}, {"method": "HSE06+D3", "program": "dft", "values": {"volume": 14.7, "a": 5.904, "c": 8.436}, "minus_measured": {"volume": -0.49, "a": -0.08, "c": -0.046}, "volume_above_measured_percent": -3.2, "vCPU_hours": 0.48, "longest_run": "HSE06+D3 relaxation (10 atoms, 3×3×3 k-mesh, 5 steps): 59 s on 16 vCPUs (Intel Xeon)"}, {"method": "HSEsol", "program": "dft", "values": {"volume": 14.73, "a": 5.909, "c": 8.435}, "minus_measured": {"volume": -0.46, "a": -0.075, "c": -0.047}, "volume_above_measured_percent": -3.0, "vCPU_hours": 0.38, "longest_run": "HSEsol relaxation (10 atoms, 3×3×3 k-mesh, 5 steps): 36 s on 16 vCPUs (AMD EPYC)"}, {"method": "PBE0", "program": "dft", "values": {"volume": 15.1, "a": 5.961, "c": 8.497}, "minus_measured": {"volume": -0.09, "a": -0.023, "c": 0.015}, "volume_above_measured_percent": -0.6, "vCPU_hours": 0.36, "longest_run": "PBE0 relaxation (10 atoms, 3×3×3 k-mesh, 4 steps): 35 s on 16 vCPUs (AMD EPYC)"}, {"method": "r²SCAN0", "program": "dft", "values": {"volume": 14.98, "a": 5.946, "c": 8.472}, "minus_measured": {"volume": -0.21, "a": -0.038, "c": -0.01}, "volume_above_measured_percent": -1.4, "vCPU_hours": 0.44, "longest_run": "r²SCAN0 relaxation (10 atoms, 3×3×3 k-mesh, 5 steps): 57 s on 16 vCPUs (Intel Xeon)"}, {"method": "r²SCANh", "program": "dft", "values": {"volume": 15.11, "a": 5.963, "c": 8.499}, "minus_measured": {"volume": -0.08, "a": -0.021, "c": 0.017}, "volume_above_measured_percent": -0.5, "vCPU_hours": 0.29, "longest_run": "r²SCANh relaxation (10 atoms, 3×3×3 k-mesh, 4 steps): 27 s on 16 vCPUs (AMD EPYC)"}]}}